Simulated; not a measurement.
{"formula": "Ag8GeS6", "space_group": "Pna2_1", "property": "formation and cohesive energy", "units": {"formation energy": "eV per atom", "cohesive energy": "eV per atom"}, "notes": ["A measured enthalpy of formation is usually for about 298 K, and from the elements in their standard states. It includes zero-point motion and the heat that the compound and its elements take up from 0 K, which a calculated formation energy leaves out.", "The measured volume is a single paper's, mostly at room temperature, and other papers' can differ from it by 1 or 2%.", "The starting structure is a measured one from the Crystallography Open Database, with 60 atoms in the primitive cell.", "A method without structure_from relaxed the crystal itself. Its time sums all of its runs on this crystal, with any search of magnetic orders. A method with structure_from starts from that ground state, whose runs its time leaves out, and so does one with relaxed_again_from, which then relaxes the crystal by its own method. Runs on elements and free atoms, which many crystals share, are mostly left out too. Machines differ, so like runs' times can differ severalfold. K-points are counted before symmetry."], "caution": "Some of these results are doubtful; see the notes after them.", "measured": [{"quantity": "enthalpy of formation", "value": -0.199, "conditions": "at 298 K, by electromotive force measurements, taken here to be of the form with space group Pna2_1", "source": "Yusibov et al., 2013"}, {"quantity": "cohesive energy", "value": 3.18, "conditions": "as an enthalpy, which we made from the first enthalpy of formation above and the elements' measured enthalpies of atomisation at 298 K", "source": "for the elements, Cox et al., CODATA Key Values for Thermodynamics, 1989", "remark": "Vibrations, and the free atoms' spin–orbit coupling, usually put such a value below the cohesive energy that is calculated without them, most of all with light or with heavy elements."}], "calculated": {"the local density approximation": [{"method": "LDA", "program": "our DFT code", "notes": ["Its PAW files were made for PBE, and in tests two programs' LDA formation energies typically differed by 0.01 eV per atom, and by 0.02 in oxides."], "caution": "Some of these results are doubtful; see the notes after them.", "values": {"formation energy": -0.133}, "minus_measured": {"formation energy": 0.066}, "volume_above_measured_percent": -8.0, "vCPU_hours": 3.0, "longest_run": "Our DFT code, LDA relaxation (60 atoms, 16 k-points, 7 steps): 3.1 min on 16 vCPUs (Intel Xeon)"}], "GGAs": [{"method": "BLYP", "program": "our DFT code", "caution": "Some of these results are doubtful; see the notes after them.", "values": {"formation energy": -0.169}, "minus_measured": {"formation energy": 0.03}, "volume_above_measured_percent": 15.5, "vCPU_hours": 4.4, "longest_run": "Our DFT code, BLYP single point with band energies (60 atoms, 16 k-points, bands at 42 k-points): 7.6 min on 16 vCPUs (Intel Xeon)"}, {"method": "PBE", "program": "VASP 6.6.1", "caution": "Some of these results are doubtful; see the notes after them.", "values": {"formation energy": -0.136}, "minus_measured": {"formation energy": 0.063}, "volume_above_measured_percent": 4.4}, {"method": "PBE", "program": "our DFT code", "caution": "Some of these results are doubtful; see the notes after them.", "values": {"formation energy": -0.142}, "minus_measured": {"formation energy": 0.057}, "volume_above_measured_percent": 4.3, "vCPU_hours": 3.2, "longest_run": "Our DFT code, PBE single point (60 atoms, 32 k-points): 2.6 min on 16 vCPUs (Intel Xeon)"}, {"method": "PBEsol", "program": "our DFT code", "caution": "Some of these results are doubtful; see the notes after them.", "values": {"formation energy": -0.139}, "minus_measured": {"formation energy": 0.06}, "volume_above_measured_percent": -4.2, "vCPU_hours": 2.9, "longest_run": "Our DFT code, PBEsol single point with band energies (60 atoms, 24 k-points, bands at 64 k-points): 2.2 min on 16 vCPUs (AMD EPYC)"}, {"method": "PBEsol", "program": "VASP 6.6.1", "caution": "Some of these results are doubtful; see the notes after them.", "values": {"formation energy": -0.137}, "minus_measured": {"formation energy": 0.062}, "volume_above_measured_percent": -4.1}, {"method": "revPBE", "program": "our DFT code", "caution": "Some of these results are doubtful; see the notes after them.", "values": {"formation energy": -0.119}, "minus_measured": {"formation energy": 0.08}, "volume_above_measured_percent": 9.6, "vCPU_hours": 3.1, "longest_run": "Our DFT code, revPBE relaxation (60 atoms, 16 k-points, 7 steps): 3.3 min on 16 vCPUs (AMD EPYC)"}, {"method": "RPBE", "program": "our DFT code", "caution": "Some of these results are doubtful; see the notes after them.", "values": {"formation energy": -0.123}, "minus_measured": {"formation energy": 0.076}, "volume_above_measured_percent": 11.8, "vCPU_hours": 2.4, "longest_run": "Our DFT code, RPBE relaxation (60 atoms, 16 k-points, 7 steps): 96 s on 16 vCPUs (Intel Xeon)"}], "GGAs with dispersion forces": [{"method": "BEEF-vdW", "program": "VASP 6.6.1", "caution": "Some of these results are doubtful; see the notes after them.", "values": {"formation energy": -0.156}, "minus_measured": {"formation energy": 0.043}, "volume_above_measured_percent": 8.2}, {"method": "optB86b-vdW", "program": "VASP 6.6.1", "caution": "Some of these results are doubtful; see the notes after them.", "values": {"formation energy": -0.146}, "minus_measured": {"formation energy": 0.053}, "volume_above_measured_percent": -1.0}, {"method": "optB88-vdW", "program": "VASP 6.6.1", "caution": "Some of these results are doubtful; see the notes after them.", "values": {"formation energy": -0.165}, "minus_measured": {"formation energy": 0.034}, "volume_above_measured_percent": 2.2}, {"method": "PBE+D3", "program": "our DFT code", "values": {"formation energy": -0.139}, "minus_measured": {"formation energy": 0.06}, "volume_above_measured_percent": -3.0, "vCPU_hours": 2.8, "longest_run": "Our DFT code, PBE+D3 single point with band energies (60 atoms, 24 k-points, bands at 64 k-points): 2.1 min on 16 vCPUs (AMD EPYC)"}, {"method": "rev-vdW-DF2", "program": "VASP 6.6.1", "caution": "Some of these results are doubtful; see the notes after them.", "values": {"formation energy": -0.15}, "minus_measured": {"formation energy": 0.049}, "volume_above_measured_percent": -0.3}, {"method": "revPBE+D3", "program": "our DFT code", "values": {"formation energy": -0.135}, "minus_measured": {"formation energy": 0.064}, "volume_above_measured_percent": -5.3, "vCPU_hours": 3.7, "longest_run": "Our DFT code, revPBE+D3 relaxation (60 atoms, 16 k-points, 8 steps): 4.1 min on 16 vCPUs (Intel Xeon)"}, {"method": "rVV10", "program": "VASP 6.6.1", "caution": "Some of these results are doubtful; see the notes after them.", "values": {"formation energy": -0.149}, "minus_measured": {"formation energy": 0.05}, "volume_above_measured_percent": 4.3}, {"method": "vdW-DF-cx", "program": "VASP 6.6.1", "caution": "Some of these results are doubtful; see the notes after them.", "values": {"formation energy": -0.139}, "minus_measured": {"formation energy": 0.06}, "volume_above_measured_percent": -3.5}, {"method": "vdW-DF2", "program": "VASP 6.6.1", "caution": "Some of these results are doubtful; see the notes after them.", "values": {"formation energy": -0.211}, "minus_measured": {"formation energy": -0.012}, "volume_above_measured_percent": 17.5}, {"method": "vdW-DF3-opt2", "program": "VASP 6.6.1", "caution": "Some of these results are doubtful; see the notes after them.", "values": {"formation energy": -0.15}, "minus_measured": {"formation energy": 0.049}, "volume_above_measured_percent": -1.1}], "meta-GGAs": [{"method": "LAK", "program": "VASP 6.6.1", "values": {"formation energy": -0.316}, "minus_measured": {"formation energy": -0.117}, "volume_above_measured_percent": 10.0}, {"method": "MS2", "program": "VASP 6.6.1", "caution": "Some of these results are doubtful; see the notes after them.", "values": {"formation energy": -0.098}, "minus_measured": {"formation energy": 0.101}, "volume_above_measured_percent": -1.6}, {"method": "OFR2", "program": "VASP 6.6.1", "notes": ["In our tests this functional took one or more elements, which it isn't run on, to energies that seem too low by over 0.1 eV per atom. A compound could do the same."], "caution": "Some of these results are doubtful; see the notes after them.", "values": {"formation energy": -0.171}, "minus_measured": {"formation energy": 0.028}, "volume_above_measured_percent": -2.4}, {"method": "revTPSS", "program": "VASP 6.6.1", "notes": ["In our tests this functional took one or more elements, which it isn't run on, to energies that seem too low by over 0.1 eV per atom. A compound could do the same."], "caution": "Some of these results are doubtful; see the notes after them.", "values": {"formation energy": -0.071}, "minus_measured": {"formation energy": 0.128}, "volume_above_measured_percent": -3.4}, {"method": "r²SCAN", "program": "our DFT code", "values": {"formation energy": -0.225, "cohesive energy": 3.2}, "minus_measured": {"formation energy": -0.026, "cohesive energy": 0.02}, "volume_above_measured_percent": 0.7, "vCPU_hours": 3.1, "longest_run": "Our DFT code, r²SCAN single point with band energies (60 atoms, 24 k-points, bands at 58 k-points): 2.9 min on 16 vCPUs (AMD EPYC)"}, {"method": "r²SCAN", "program": "VASP 6.6.1", "values": {"formation energy": -0.225, "cohesive energy": 3.18}, "minus_measured": {"formation energy": -0.026, "cohesive energy": 0.0}, "volume_above_measured_percent": 0.8}, {"method": "r²SCAN+D3", "program": "our DFT code", "values": {"formation energy": -0.217}, "minus_measured": {"formation energy": -0.018}, "volume_above_measured_percent": -2.2, "vCPU_hours": 5.3, "longest_run": "Our DFT code, r²SCAN+D3 relaxation (60 atoms, 12 k-points, 6 steps): 4.2 min on 16 vCPUs (Intel Xeon)"}, {"method": "r²SCAN+D4", "program": "our DFT code", "values": {"formation energy": -0.229}, "minus_measured": {"formation energy": -0.03}, "volume_above_measured_percent": -1.4, "vCPU_hours": 3.4, "longest_run": "Our DFT code, r²SCAN+D4 single point with band energies (60 atoms, 24 k-points, bands at 14 k-points): 3.8 min on 16 vCPUs (Intel Xeon)"}, {"method": "r²SCAN+rVV10", "program": "our DFT code", "values": {"formation energy": -0.216, "cohesive energy": 3.41}, "minus_measured": {"formation energy": -0.017, "cohesive energy": 0.23}, "volume_above_measured_percent": -1.9, "vCPU_hours": 2.9, "longest_run": "Our DFT code, r²SCAN+rVV10 single point with band energies (60 atoms, 24 k-points, bands at 58 k-points): 2.5 min on 16 vCPUs (AMD EPYC)"}, {"method": "r²SCAN-L", "program": "VASP 6.6.1", "notes": ["In our tests this functional took one or more elements, which it isn't run on, to energies that seem too low by over 0.1 eV per atom. A compound could do the same."], "values": {"formation energy": -0.218}, "minus_measured": {"formation energy": -0.019}, "volume_above_measured_percent": 2.4}, {"method": "SCAN", "program": "VASP 6.6.1", "caution": "Some of these results are doubtful; see the notes after them.", "values": {"formation energy": -0.199}, "minus_measured": {"formation energy": 0.0}, "volume_above_measured_percent": -0.2}], "hybrid functionals": [{"method": "B3LYP", "program": "our DFT code", "caution": "Some of these results are doubtful; see the notes after them.", "values": {"formation energy": -0.252}, "minus_measured": {"formation energy": -0.053}, "volume_above_measured_percent": 12.4, "vCPU_hours": 29, "longest_run": "Our DFT code, B3LYP single point (60 atoms, 4 k-points): 25 min on 32 vCPUs (Intel Xeon)"}, {"method": "HSE06", "program": "our DFT code", "values": {"formation energy": -0.236}, "minus_measured": {"formation energy": -0.037}, "volume_above_measured_percent": 3.2, "vCPU_hours": 10.0, "longest_run": "Our DFT code, HSE06 single point (60 atoms, 4 k-points): 8.4 min on 32 vCPUs (AMD EPYC)"}, {"method": "HSE06+D3", "program": "our DFT code", "values": {"formation energy": -0.21}, "minus_measured": {"formation energy": -0.011}, "volume_above_measured_percent": -4.3, "vCPU_hours": 14, "longest_run": "Our DFT code, HSE06+D3 single point (60 atoms, 4 k-points): 8.9 min on 32 vCPUs (AMD EPYC)"}, {"method": "HSEsol", "program": "our DFT code", "values": {"formation energy": -0.228}, "minus_measured": {"formation energy": -0.029}, "volume_above_measured_percent": -2.5, "vCPU_hours": 33, "longest_run": "Our DFT code, HSEsol relaxation (60 atoms, 4 k-points, 8 steps): 32 min on 32 vCPUs (AMD EPYC)"}, {"method": "PBE0", "program": "our DFT code", "values": {"formation energy": -0.247}, "minus_measured": {"formation energy": -0.048}, "volume_above_measured_percent": 3.0, "vCPU_hours": 19, "longest_run": "Our DFT code, PBE0 single point (60 atoms, 4 k-points): 18 min on 32 vCPUs (Intel Xeon)"}, {"method": "r²SCAN0", "program": "our DFT code", "values": {"formation energy": -0.311}, "minus_measured": {"formation energy": -0.112}, "volume_above_measured_percent": 1.4, "vCPU_hours": 15, "longest_run": "Our DFT code, r²SCAN0 single point (60 atoms, 4 k-points): 6.6 min on 32 vCPUs (AMD EPYC)"}, {"method": "r²SCANh", "program": "our DFT code", "values": {"formation energy": -0.259}, "minus_measured": {"formation energy": -0.06}, "volume_above_measured_percent": 0.9, "vCPU_hours": 9.7, "longest_run": "Our DFT code, r²SCANh single point (60 atoms, 4 k-points): 5.4 min on 32 vCPUs (AMD EPYC)"}]}, "without_a_value": [{"methods": ["HSE06 in VASP"], "why": "It gave no result. The cell is over our size limit for HSE06 in VASP, which counts its volume, electrons and k-points."}, {"methods": ["AM05 in VASP"], "why": "It ran, and gave no value of this that we count. Its report says: Elemental S couldn't be calculated in AM05, so there is no formation energy."}, {"methods": ["r²SCAN in ABINIT"], "why": "It gave no result. Our own script stopped ABINIT's run of band energies, because its log had been silent for 30 minutes. But ABINIT logs only the first k-point of such a run, so it was probably still working. That is listed as an error, though the stop was ours."}], "notes_on_the_results": {"notes_on_several_methods": [{"methods": ["LDA", "BLYP", "PBE", "PBEsol", "revPBE", "RPBE", "BEEF-vdW", "optB86b-vdW", "optB88-vdW", "rev-vdW-DF2", "rVV10", "vdW-DF-cx", "vdW-DF2", "vdW-DF3-opt2", "MS2", "OFR2", "revTPSS", "SCAN", "B3LYP"], "note": "Its relaxation moved far from the starting structure, so its bonding may differ from the real crystal's."}]}}